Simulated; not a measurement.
{"formula": "FeB", "space_group": "Pnma", "property": "magnetic order and moments", "units": {"net spin moment": "μB per formula unit"}, "notes": ["A real order can be non-collinear, or repeat over a longer distance than any of the few arrangements that are calculated.", "A measured moment includes the orbital part, which a calculation without spin–orbit coupling leaves out.", "The measured volume is a single paper's, mostly at room temperature, and other papers' can differ from it by 1 or 2%.", "A ground state's magnetic order is among collinear orders.", "A ground state's net spin moment is of the spins alone.", "A hybrid's magnetic order is among a few collinear orders from r²SCAN's search.", "The starting structure is a measured one from the Crystallography Open Database, with 8 atoms in the primitive cell.", "Each ground state has the lowest of a few collinear magnetic orders, which needn't be the real crystal's.", "A method without structure_from relaxed the crystal itself. Its time sums all of its runs on this crystal, with any search of magnetic orders. A method with structure_from starts from that ground state, whose runs its time leaves out, and so does one with relaxed_again_from, which then relaxes the crystal by its own method. Runs on elements and free atoms, which many crystals share, are mostly left out too. Machines differ, so like runs' times can differ severalfold. K-points are counted before symmetry."], "measured": [{"quantity": "magnetic order", "value": "ferromagnetic", "conditions": "by magnetometry, on a polycrystal", "source": "Fries, thesis, 2017"}, {"quantity": "net moment", "value": 1.1, "conditions": "from magnetic isotherms, on a polycrystal", "source": "Fries, thesis, 2017"}], "calculated": {"the local density approximation": [{"method": "LDA", "program": "our DFT code", "values": {"magnetic order": "ferromagnetic", "net spin moment": 1.05}, "minus_measured": {"net spin moment": -0.05}, "volume_above_measured_percent": -8.8, "vCPU_hours": 2.6, "longest_run": "Our DFT code, LDA relaxation (16 atoms, 336 k-points, spin-polarised, 11 steps): 3.0 min on 16 vCPUs (AMD EPYC)"}], "GGAs": [{"method": "AM05", "program": "VASP 6.6.1", "values": {"magnetic order": "ferromagnetic", "net spin moment": 1.09}, "minus_measured": {"net spin moment": -0.01}, "volume_above_measured_percent": -6.8}, {"method": "BLYP", "program": "our DFT code", "values": {"magnetic order": "ferromagnetic", "net spin moment": 1.21}, "minus_measured": {"net spin moment": 0.11}, "volume_above_measured_percent": 0.3, "vCPU_hours": 3.9, "longest_run": "Our DFT code, BLYP relaxation (16 atoms, 280 k-points, spin-polarised, 18 steps): 4.1 min on 16 vCPUs (AMD EPYC)"}, {"method": "PBE", "program": "VASP 6.6.1", "values": {"magnetic order": "ferromagnetic", "net spin moment": 1.16}, "minus_measured": {"net spin moment": 0.06}, "volume_above_measured_percent": -3.4}, {"method": "PBE", "program": "our DFT code", "values": {"magnetic order": "ferromagnetic", "net spin moment": 1.16}, "minus_measured": {"net spin moment": 0.06}, "volume_above_measured_percent": -3.5, "vCPU_hours": 3.7, "longest_run": "Our DFT code, PBE relaxation (16 atoms, 336 k-points, spin-polarised, 8 steps): 2.7 min on 16 vCPUs (Intel Xeon)"}, {"method": "PBEsol", "program": "our DFT code", "values": {"magnetic order": "ferromagnetic", "net spin moment": 1.11}, "minus_measured": {"net spin moment": 0.01}, "volume_above_measured_percent": -6.3, "vCPU_hours": 3.7, "longest_run": "Our DFT code, PBEsol relaxation (32 atoms, 160 k-points, spin-polarised, 8 steps): 3.4 min on 16 vCPUs (AMD EPYC)"}, {"method": "PBEsol", "program": "VASP 6.6.1", "values": {"magnetic order": "ferromagnetic", "net spin moment": 1.11}, "minus_measured": {"net spin moment": 0.01}, "volume_above_measured_percent": -6.2}, {"method": "revPBE", "program": "our DFT code", "values": {"magnetic order": "ferromagnetic", "net spin moment": 1.2}, "minus_measured": {"net spin moment": 0.1}, "volume_above_measured_percent": -2.0, "vCPU_hours": 2.9, "longest_run": "Our DFT code, revPBE relaxation (16 atoms, 280 k-points, spin-polarised, 14 steps): 2.8 min on 16 vCPUs (AMD EPYC)"}, {"method": "RPBE", "program": "our DFT code", "qualified_as": {"magnetic order": "undecided"}, "values": {"magnetic order": "ferromagnetic", "net spin moment": 1.22}, "minus_measured": {"net spin moment": 0.12}, "volume_above_measured_percent": -1.4, "vCPU_hours": 4.7, "longest_run": "Our DFT code, RPBE relaxation (16 atoms, 280 k-points, spin-polarised, 17 steps): 5.5 min on 16 vCPUs (Intel Xeon)"}], "GGAs with dispersion forces": [{"method": "BEEF-vdW", "program": "VASP 6.6.1", "qualified_as": {"magnetic order": "undecided", "net spin moment": "in its own antiferromagnetic order"}, "caution": "Some of these results are doubtful; see the notes after them.", "values": {"magnetic order": "antiferromagnetic", "net spin moment": 0.0}, "minus_measured": {"net spin moment": -1.1}, "volume_above_measured_percent": -1.7, "notes_on_the_results": {"notes": ["By our own fit to the orders' energies, the couplings compete. So a non-collinear order, which this search leaves out, may be lower."]}}, {"method": "optB86b-vdW", "program": "VASP 6.6.1", "values": {"magnetic order": "ferromagnetic", "net spin moment": 1.15}, "minus_measured": {"net spin moment": 0.05}, "volume_above_measured_percent": -4.4}, {"method": "optB88-vdW", "program": "VASP 6.6.1", "values": {"magnetic order": "ferromagnetic", "net spin moment": 1.16}, "minus_measured": {"net spin moment": 0.06}, "volume_above_measured_percent": -3.2}, {"method": "PBE+D3", "program": "our DFT code", "values": {"magnetic order": "ferromagnetic", "net spin moment": 1.14}, "minus_measured": {"net spin moment": 0.04}, "volume_above_measured_percent": -5.7, "vCPU_hours": 2.9, "longest_run": "Our DFT code, PBE+D3 relaxation (32 atoms, 160 k-points, spin-polarised, 7 steps): 1.9 min on 16 vCPUs (AMD EPYC)"}, {"method": "rev-vdW-DF2", "program": "VASP 6.6.1", "values": {"magnetic order": "ferromagnetic", "net spin moment": 1.15}, "minus_measured": {"net spin moment": 0.05}, "volume_above_measured_percent": -4.4}, {"method": "revPBE+D3", "program": "our DFT code", "values": {"magnetic order": "ferromagnetic", "net spin moment": 1.14}, "minus_measured": {"net spin moment": 0.04}, "volume_above_measured_percent": -6.6, "vCPU_hours": 2.7, "longest_run": "Our DFT code, revPBE+D3 relaxation (16 atoms, 320 k-points, spin-polarised, 4 steps): 2.2 min on 16 vCPUs (AMD EPYC)"}, {"method": "rVV10", "program": "VASP 6.6.1", "values": {"magnetic order": "ferromagnetic", "net spin moment": 1.15}, "minus_measured": {"net spin moment": 0.05}, "volume_above_measured_percent": -2.6}, {"method": "vdW-DF-cx", "program": "VASP 6.6.1", "values": {"magnetic order": "ferromagnetic", "net spin moment": 1.13}, "minus_measured": {"net spin moment": 0.03}, "volume_above_measured_percent": -5.1}, {"method": "vdW-DF2", "program": "VASP 6.6.1", "values": {"magnetic order": "ferromagnetic", "net spin moment": 1.21}, "minus_measured": {"net spin moment": 0.11}, "volume_above_measured_percent": 1.3}, {"method": "vdW-DF3-opt2", "program": "VASP 6.6.1", "values": {"magnetic order": "ferromagnetic", "net spin moment": 1.14}, "minus_measured": {"net spin moment": 0.04}, "volume_above_measured_percent": -4.8}], "meta-GGAs": [{"method": "LAK", "program": "VASP 6.6.1", "qualified_as": {"magnetic order": "undecided"}, "values": {"magnetic order": "ferromagnetic", "net spin moment": 2.69}, "minus_measured": {"net spin moment": 1.59}, "volume_above_measured_percent": 7.5}, {"method": "MS2", "program": "VASP 6.6.1", "qualified_as": {"net spin moment": "in its own antiferromagnetic order"}, "notes": ["In our tests on magnetic metals, MS2's runs in VASP on one structure settled in states up to 0.17 eV per atom apart."], "values": {"magnetic order": "antiferromagnetic", "net spin moment": 0.0}, "minus_measured": {"net spin moment": -1.1}, "volume_above_measured_percent": -3.8}, {"method": "revTPSS", "program": "VASP 6.6.1", "values": {"magnetic order": "ferromagnetic", "net spin moment": 1.19}, "minus_measured": {"net spin moment": 0.09}, "volume_above_measured_percent": -6.2}, {"method": "r²SCAN", "program": "our DFT code", "qualified_as": {"net spin moment": "in its own antiferromagnetic order"}, "notes": ["In our tests r²SCAN made most magnetic metals' net moments too large, a few by over half. A weak moment can be several times too large, and even a large one may not be real."], "values": {"magnetic order": "antiferromagnetic", "net spin moment": 0.0}, "minus_measured": {"net spin moment": -1.1}, "volume_above_measured_percent": -1.2, "vCPU_hours": 2.8, "longest_run": "Our DFT code, r²SCAN relaxation (16 atoms, 280 k-points, spin-polarised, 8 steps): 1.9 min on 16 vCPUs (AMD EPYC)"}, {"method": "r²SCAN", "program": "VASP 6.6.1", "qualified_as": {"net spin moment": "in its own antiferromagnetic order"}, "notes": ["In our tests r²SCAN made most magnetic metals' net moments too large, a few by over half. A weak moment can be several times too large, and even a large one may not be real."], "values": {"magnetic order": "antiferromagnetic", "net spin moment": 0.0}, "minus_measured": {"net spin moment": -1.1}, "volume_above_measured_percent": -1.3}, {"method": "r²SCAN", "program": "ABINIT 10.8.3", "qualified_as": {"net spin moment": "in its own antiferromagnetic order"}, "notes": ["In our tests r²SCAN made most magnetic metals' net moments too large, a few by over half. A weak moment can be several times too large, and even a large one may not be real."], "values": {"magnetic order": "antiferromagnetic", "net spin moment": 0.0}, "minus_measured": {"net spin moment": -1.1}, "volume_above_measured_percent": -1.3}, {"method": "r²SCAN+D3", "program": "our DFT code", "qualified_as": {"net spin moment": "in its own antiferromagnetic order"}, "notes": ["In our tests, without D3, r²SCAN made most magnetic metals' net moments too large, a few by over half. A weak moment can be several times too large, and even a large one may not be real."], "values": {"magnetic order": "antiferromagnetic", "net spin moment": 0.0}, "minus_measured": {"net spin moment": -1.1}, "volume_above_measured_percent": -2.5, "vCPU_hours": 2.4, "longest_run": "Our DFT code, r²SCAN+D3 relaxation (16 atoms, 300 k-points, spin-polarised, 8 steps): 1.8 min on 16 vCPUs (AMD EPYC)"}, {"method": "r²SCAN+D4", "program": "our DFT code", "qualified_as": {"net spin moment": "in its own antiferromagnetic order"}, "notes": ["In our tests, without D4, r²SCAN made most magnetic metals' net moments too large, a few by over half. A weak moment can be several times too large, and even a large one may not be real."], "values": {"magnetic order": "antiferromagnetic", "net spin moment": 0.0}, "minus_measured": {"net spin moment": -1.1}, "volume_above_measured_percent": -2.4, "vCPU_hours": 2.8, "longest_run": "Our DFT code, r²SCAN+D4 relaxation (16 atoms, 300 k-points, spin-polarised, 10 steps): 2.3 min on 16 vCPUs (AMD EPYC)"}, {"method": "r²SCAN+rVV10", "program": "our DFT code", "qualified_as": {"net spin moment": "in its own antiferromagnetic order"}, "notes": ["In our tests, without rVV10, r²SCAN made most magnetic metals' net moments too large, a few by over half. A weak moment can be several times too large, and even a large one may not be real."], "values": {"magnetic order": "antiferromagnetic", "net spin moment": 0.0}, "minus_measured": {"net spin moment": -1.1}, "volume_above_measured_percent": -1.9, "vCPU_hours": 2.5, "longest_run": "Our DFT code, r²SCAN+rVV10 relaxation (16 atoms, 300 k-points, spin-polarised, 8 steps): 77 s on 16 vCPUs (AMD EPYC)"}], "hybrid functionals": [{"method": "B3LYP", "program": "our DFT code", "qualified_as": {"magnetic order": "undecided"}, "notes": ["In a magnetic alloy or element, B3LYP has several states of the d orbitals, and one of lower symmetry may lie below this one. In our tests in HSE06 one did in four of eight such metals, by 0.04 to 0.21 eV per atom. Opposed spins can themselves lower the symmetry and reach such a state, so the difference between the two orders may be off by as much."], "values": {"magnetic order": "ferromagnetic", "net spin moment": 2.81}, "minus_measured": {"net spin moment": 1.71}, "volume_above_measured_percent": 10.1, "vCPU_hours": 41, "longest_run": "Our DFT code, B3LYP relaxation (16 atoms, 144 k-points, spin-polarised, 12 steps): 52 min on 16 vCPUs (AMD EPYC)"}, {"method": "HSE06", "program": "our DFT code", "notes": ["In a magnetic alloy or element, HSE06 has several states of the d orbitals, and one of lower symmetry may lie below this one. In our tests in HSE06 one did in four of eight such metals, by 0.04 to 0.21 eV per atom. Opposed spins can themselves lower the symmetry and reach such a state, so the difference between the two orders may be off by as much."], "values": {"magnetic order": "ferromagnetic", "net spin moment": 2.88}, "minus_measured": {"net spin moment": 1.78}, "volume_above_measured_percent": 7.5, "vCPU_hours": 23, "longest_run": "Our DFT code, HSE06 relaxation (16 atoms, 144 k-points, spin-polarised, 8 steps): 37 min on 16 vCPUs (Intel Xeon)"}, {"method": "HSE06+D3", "program": "our DFT code", "qualified_as": {"magnetic order": "undecided"}, "notes": ["In a magnetic alloy or element, HSE06+D3 has several states of the d orbitals, and one of lower symmetry may lie below this one. In our tests in HSE06 one did in four of eight such metals, by 0.04 to 0.21 eV per atom. Opposed spins can themselves lower the symmetry and reach such a state, so the difference between the two orders may be off by as much."], "values": {"magnetic order": "ferromagnetic", "net spin moment": 2.81}, "minus_measured": {"net spin moment": 1.71}, "volume_above_measured_percent": 3.5, "vCPU_hours": 15, "longest_run": "Our DFT code, HSE06+D3 relaxation (16 atoms, 144 k-points, spin-polarised, 6 steps): 22 min on 16 vCPUs (AMD EPYC)"}, {"method": "HSEsol", "program": "our DFT code", "qualified_as": {"magnetic order": "undecided"}, "notes": ["In a magnetic alloy or element, HSEsol has several states of the d orbitals, and one of lower symmetry may lie below this one. In our tests in HSE06 one did in four of eight such metals, by 0.04 to 0.21 eV per atom. Opposed spins can themselves lower the symmetry and reach such a state, so the difference between the two orders may be off by as much."], "values": {"magnetic order": "ferromagnetic", "net spin moment": 2.78}, "minus_measured": {"net spin moment": 1.68}, "volume_above_measured_percent": 3.4, "vCPU_hours": 23, "longest_run": "Our DFT code, HSEsol relaxation (16 atoms, 144 k-points, spin-polarised, 8 steps): 39 min on 16 vCPUs (Intel Xeon)"}, {"method": "PBE0", "program": "our DFT code", "notes": ["In a magnetic alloy or element, PBE0 has several states of the d orbitals, and one of lower symmetry may lie below this one. In our tests in HSE06 one did in four of eight such metals, by 0.04 to 0.21 eV per atom. Opposed spins can themselves lower the symmetry and reach such a state, so the difference between the two orders may be off by as much."], "values": {"magnetic order": "ferromagnetic", "net spin moment": 2.88}, "minus_measured": {"net spin moment": 1.78}, "volume_above_measured_percent": 7.2, "vCPU_hours": 38, "longest_run": "Our DFT code, PBE0 relaxation (16 atoms, 144 k-points, spin-polarised, 9 steps): 60 min on 16 vCPUs (Intel Xeon)"}, {"method": "r²SCAN0", "program": "our DFT code", "notes": ["In a magnetic alloy or element, r²SCAN0 has several states of the d orbitals, and one of lower symmetry may lie below this one. In our tests in HSE06 one did in four of eight such metals, by 0.04 to 0.21 eV per atom. Opposed spins can themselves lower the symmetry and reach such a state, so the difference between the two orders may be off by as much."], "values": {"magnetic order": "ferromagnetic", "net spin moment": 2.99}, "minus_measured": {"net spin moment": 1.89}, "volume_above_measured_percent": 8.4, "vCPU_hours": 58, "longest_run": "Our DFT code, r²SCAN0 relaxation (16 atoms, 144 k-points, spin-polarised, 11 steps): 2.3 h on 16 vCPUs (Intel Xeon)"}, {"method": "r²SCANh", "program": "our DFT code", "qualified_as": {"magnetic order": "undecided"}, "notes": ["In a magnetic alloy or element, r²SCANh has several states of the d orbitals, and one of lower symmetry may lie below this one. In our tests in HSE06 one did in four of eight such metals, by 0.04 to 0.21 eV per atom. Opposed spins can themselves lower the symmetry and reach such a state, so the difference between the two orders may be off by as much."], "values": {"magnetic order": "ferromagnetic", "net spin moment": 2.47}, "minus_measured": {"net spin moment": 1.37}, "volume_above_measured_percent": 1.7, "vCPU_hours": 21, "longest_run": "Our DFT code, r²SCANh relaxation (16 atoms, 144 k-points, spin-polarised, 6 steps): 35 min on 16 vCPUs (Intel Xeon)"}]}, "without_a_value": [{"methods": ["PBE+U in our DFT code"], "why": "Our set-up doesn't run it: PBE+U's Hubbard U and elements' energies were fitted to oxides, and don't hold in an alloy."}, {"methods": ["SCAN in VASP"], "why": "Our set-up doesn't run it."}, {"methods": ["r²SCAN-L in VASP"], "why": "It gave no result. The electrons settled in another state when the bands were calculated."}, {"methods": ["OFR2 in VASP"], "why": "Our set-up doesn't run it."}]}